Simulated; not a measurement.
{"formula": "LaV2Al20", "space_group": "Fd-3m", "property": "cell", "units": {"volume": "Å³ per atom", "a": "Å"}, "notes": ["The measured volume is a single paper's, mostly at room temperature, and other papers' can differ from it by 1 or 2%.", "A calculated cell leaves out zero-point and thermal expansion, unless its method names them.", "The starting structure is a measured one from the Crystallography Open Database, with 46 atoms in the primitive cell.", "Each ground state has the lowest of a few collinear magnetic orders, which needn't be the real crystal's.", "A method without structure_from relaxed the crystal itself. Its time sums all of its runs on this crystal, with any search of magnetic orders. A method with structure_from starts from that ground state, whose runs its time leaves out, and so does one with relaxed_again_from, which then relaxes the crystal by its own method. Runs on elements and free atoms, which many crystals share, are mostly left out too. Machines differ, so like runs' times can differ severalfold. K-points are counted before symmetry."], "measured": [{"quantity": "volume", "value": 16.99, "conditions": "at 293 K", "source": "Kangas et al., Journal of Solid State Chemistry, 2012; COD 1562867"}, {"quantity": "a", "value": 14.623, "conditions": "at 293 K", "source": "Kangas et al., Journal of Solid State Chemistry, 2012; COD 1562867"}], "calculated": {"the local density approximation": [{"method": "LDA", "program": "our DFT code", "values": {"volume": 16.12, "a": 14.367}, "minus_measured": {"volume": -0.87, "a": -0.256}, "volume_above_measured_percent": -5.2, "magnetic_order": "none", "vCPU_hours": 0.46, "longest_run": "Our DFT code, LDA single point (92 atoms, 32 k-points, spin-polarised, light settings): 24 s on 16 vCPUs (AMD EPYC)"}], "GGAs": [{"method": "AM05", "program": "VASP 6.6.1", "values": {"volume": 16.47, "a": 14.471}, "minus_measured": {"volume": -0.52, "a": -0.152}, "volume_above_measured_percent": -3.1, "magnetic_order": "none"}, {"method": "BLYP", "program": "our DFT code", "values": {"volume": 17.64, "a": 14.805}, "minus_measured": {"volume": 0.65, "a": 0.182}, "volume_above_measured_percent": 3.8, "magnetic_order": "none", "vCPU_hours": 0.5, "longest_run": "Our DFT code, BLYP single point (92 atoms, 32 k-points, spin-polarised, light settings): 26 s on 16 vCPUs (AMD EPYC)"}, {"method": "PBE", "program": "our DFT code", "values": {"volume": 16.9, "a": 14.596}, "minus_measured": {"volume": -0.09, "a": -0.027}, "volume_above_measured_percent": -0.6, "magnetic_order": "none", "vCPU_hours": 0.62, "longest_run": "Our DFT code, PBE single point (92 atoms, 32 k-points, spin-polarised, light settings): 38 s on 16 vCPUs (Intel Xeon)"}, {"method": "PBEsol", "program": "our DFT code", "values": {"volume": 16.52, "a": 14.486}, "minus_measured": {"volume": -0.47, "a": -0.137}, "volume_above_measured_percent": -2.8, "magnetic_order": "none", "vCPU_hours": 0.47, "longest_run": "Our DFT code, PBEsol single point (92 atoms, 32 k-points, spin-polarised, light settings): 21 s on 16 vCPUs (AMD EPYC)"}, {"method": "revPBE", "program": "our DFT code", "values": {"volume": 17.16, "a": 14.67}, "minus_measured": {"volume": 0.17, "a": 0.047}, "volume_above_measured_percent": 1.0, "magnetic_order": "none", "vCPU_hours": 0.5, "longest_run": "Our DFT code, revPBE single point with band energies (46 atoms, 4×4×4 k-mesh, bands at 32 k-points): 30 s on 16 vCPUs (Intel Xeon)"}, {"method": "RPBE", "program": "our DFT code", "values": {"volume": 17.24, "a": 14.693}, "minus_measured": {"volume": 0.25, "a": 0.07}, "volume_above_measured_percent": 1.4, "magnetic_order": "none", "vCPU_hours": 0.39, "longest_run": "Our DFT code, RPBE single point (92 atoms, 32 k-points, spin-polarised, light settings): 23 s on 16 vCPUs (AMD EPYC)"}], "GGAs with dispersion forces": [{"method": "BEEF-vdW", "program": "VASP 6.6.1", "values": {"volume": 16.79, "a": 14.564}, "minus_measured": {"volume": -0.2, "a": -0.059}, "volume_above_measured_percent": -1.2, "magnetic_order": "none"}, {"method": "optB86b-vdW", "program": "VASP 6.6.1", "values": {"volume": 16.77, "a": 14.557}, "minus_measured": {"volume": -0.22, "a": -0.066}, "volume_above_measured_percent": -1.3, "magnetic_order": "none"}, {"method": "optB88-vdW", "program": "VASP 6.6.1", "values": {"volume": 16.96, "a": 14.615}, "minus_measured": {"volume": -0.03, "a": -0.008}, "volume_above_measured_percent": -0.2, "magnetic_order": "none"}, {"method": "PBE+D3", "program": "our DFT code", "values": {"volume": 16.23, "a": 14.401}, "minus_measured": {"volume": -0.76, "a": -0.222}, "volume_above_measured_percent": -4.5, "magnetic_order": "none", "vCPU_hours": 0.59, "longest_run": "Our DFT code, PBE+D3 single point (46 atoms, 4×4×4 k-mesh, spin-polarised, light settings): 31 s on 16 vCPUs (Intel Xeon)"}, {"method": "rev-vdW-DF2", "program": "VASP 6.6.1", "values": {"volume": 16.8, "a": 14.568}, "minus_measured": {"volume": -0.19, "a": -0.055}, "volume_above_measured_percent": -1.1, "magnetic_order": "none"}, {"method": "revPBE+D3", "program": "our DFT code", "values": {"volume": 15.9, "a": 14.302}, "minus_measured": {"volume": -1.09, "a": -0.321}, "volume_above_measured_percent": -6.4, "magnetic_order": "none", "vCPU_hours": 0.52, "longest_run": "Our DFT code, revPBE+D3 single point (92 atoms, 32 k-points, spin-polarised, light settings): 34 s on 16 vCPUs (AMD EPYC)"}, {"method": "rVV10", "program": "VASP 6.6.1", "values": {"volume": 16.88, "a": 14.591}, "minus_measured": {"volume": -0.11, "a": -0.032}, "volume_above_measured_percent": -0.7, "magnetic_order": "none"}, {"method": "vdW-DF-cx", "program": "VASP 6.6.1", "values": {"volume": 16.7, "a": 14.537}, "minus_measured": {"volume": -0.29, "a": -0.086}, "volume_above_measured_percent": -1.8, "magnetic_order": "none"}, {"method": "vdW-DF2", "program": "VASP 6.6.1", "values": {"volume": 17.54, "a": 14.777}, "minus_measured": {"volume": 0.55, "a": 0.154}, "volume_above_measured_percent": 3.2, "magnetic_order": "none"}, {"method": "vdW-DF3-opt2", "program": "VASP 6.6.1", "values": {"volume": 16.72, "a": 14.543}, "minus_measured": {"volume": -0.27, "a": -0.08}, "volume_above_measured_percent": -1.6, "magnetic_order": "none"}], "meta-GGAs": [{"method": "LAK", "program": "VASP 6.6.1", "values": {"volume": 16.63, "a": 14.518}, "minus_measured": {"volume": -0.36, "a": -0.105}, "volume_above_measured_percent": -2.1, "magnetic_order": "none"}, {"method": "MS2", "program": "VASP 6.6.1", "values": {"volume": 16.52, "a": 14.486}, "minus_measured": {"volume": -0.47, "a": -0.137}, "volume_above_measured_percent": -2.8, "magnetic_order": "none"}, {"method": "revTPSS", "program": "VASP 6.6.1", "values": {"volume": 16.51, "a": 14.484}, "minus_measured": {"volume": -0.48, "a": -0.139}, "volume_above_measured_percent": -2.8, "magnetic_order": "none"}, {"method": "r²SCAN", "program": "our DFT code", "values": {"volume": 16.53, "a": 14.488}, "minus_measured": {"volume": -0.46, "a": -0.135}, "volume_above_measured_percent": -2.7, "magnetic_order": "none", "vCPU_hours": 0.55, "longest_run": "Our DFT code, r²SCAN single point (92 atoms, 32 k-points, spin-polarised, light settings): 38 s on 16 vCPUs (AMD EPYC)"}, {"method": "r²SCAN", "program": "VASP 6.6.1", "values": {"volume": 16.49, "a": 14.476}, "minus_measured": {"volume": -0.5, "a": -0.147}, "volume_above_measured_percent": -3.0, "magnetic_order": "none"}, {"method": "r²SCAN+D3", "program": "our DFT code", "values": {"volume": 16.24, "a": 14.404}, "minus_measured": {"volume": -0.75, "a": -0.219}, "volume_above_measured_percent": -4.4, "magnetic_order": "none", "vCPU_hours": 0.59, "longest_run": "Our DFT code, r²SCAN+D3 single point (92 atoms, 32 k-points, spin-polarised, light settings): 41 s on 16 vCPUs (AMD EPYC)"}, {"method": "r²SCAN+D4", "program": "our DFT code", "values": {"volume": 16.35, "a": 14.437}, "minus_measured": {"volume": -0.64, "a": -0.186}, "volume_above_measured_percent": -3.8, "magnetic_order": "none", "vCPU_hours": 0.79, "longest_run": "Our DFT code, r²SCAN+D4 single point (92 atoms, 32 k-points, spin-polarised, light settings): 61 s on 16 vCPUs (AMD EPYC)"}, {"method": "r²SCAN+rVV10", "program": "our DFT code", "values": {"volume": 16.46, "a": 14.468}, "minus_measured": {"volume": -0.53, "a": -0.155}, "volume_above_measured_percent": -3.2, "magnetic_order": "none", "vCPU_hours": 0.84, "longest_run": "Our DFT code, r²SCAN+rVV10 single point (46 atoms, 4×4×4 k-mesh, spin-polarised, light settings): 49 s on 16 vCPUs (Intel Xeon)"}], "hybrid functionals": [{"method": "B3LYP", "program": "our DFT code", "values": {"volume": 17.11, "a": 14.657}, "minus_measured": {"volume": 0.12, "a": 0.034}, "volume_above_measured_percent": 0.7, "magnetic_order": "ferromagnetic, too faint to trust", "vCPU_hours": 17, "longest_run": "Our DFT code, B3LYP single point (46 atoms, 16 k-points, spin-polarised): 18 min on 16 vCPUs (AMD EPYC)"}, {"method": "HSE06", "program": "our DFT code", "values": {"volume": 16.62, "a": 14.514}, "minus_measured": {"volume": -0.37, "a": -0.109}, "volume_above_measured_percent": -2.2, "magnetic_order": "none", "vCPU_hours": 13, "longest_run": "Our DFT code, HSE06 relaxation (46 atoms, 16 k-points, spin-polarised, 3 steps): 24 min on 16 vCPUs (Intel Xeon)"}, {"method": "HSE06+D3", "program": "our DFT code", "values": {"volume": 15.78, "a": 14.267}, "minus_measured": {"volume": -1.21, "a": -0.356}, "volume_above_measured_percent": -7.1, "magnetic_order": "none", "vCPU_hours": 20, "longest_run": "Our DFT code, HSE06+D3 relaxation (46 atoms, 16 k-points, spin-polarised, 5 steps): 23 min on 16 vCPUs (AMD EPYC)"}, {"method": "HSEsol", "program": "our DFT code", "values": {"volume": 16.35, "a": 14.437}, "minus_measured": {"volume": -0.64, "a": -0.186}, "volume_above_measured_percent": -3.8, "magnetic_order": "none", "vCPU_hours": 9.9, "longest_run": "Our DFT code, HSEsol single point (46 atoms, 16 k-points, spin-polarised): 21 min on 16 vCPUs (AMD EPYC)"}, {"method": "PBE0", "program": "our DFT code", "values": {"volume": 16.54, "a": 14.492}, "minus_measured": {"volume": -0.45, "a": -0.131}, "volume_above_measured_percent": -2.7, "magnetic_order": "ferromagnetic, too faint to trust", "vCPU_hours": 12, "longest_run": "Our DFT code, PBE0 single point (46 atoms, 16 k-points, spin-polarised): 17 min on 16 vCPUs (Intel Xeon)"}, {"method": "r²SCAN0", "program": "our DFT code", "values": {"volume": 16.36, "a": 14.44}, "minus_measured": {"volume": -0.63, "a": -0.183}, "volume_above_measured_percent": -3.7, "magnetic_order": "ferromagnetic, too faint to trust", "vCPU_hours": 19, "longest_run": "Our DFT code, r²SCAN0 relaxation (46 atoms, 16 k-points, spin-polarised, 4 steps): 34 min on 16 vCPUs (Intel Xeon)"}, {"method": "r²SCANh", "program": "our DFT code", "values": {"volume": 16.45, "a": 14.466}, "minus_measured": {"volume": -0.54, "a": -0.157}, "volume_above_measured_percent": -3.2, "magnetic_order": "ferromagnetic, too faint to trust", "vCPU_hours": 11, "longest_run": "Our DFT code, r²SCANh single point (46 atoms, 16 k-points, spin-polarised): 13 min on 16 vCPUs (AMD EPYC)"}]}, "without_a_value": [{"methods": ["PBE+U in our DFT code"], "why": "Our set-up doesn't run it: PBE+U's Hubbard U and elements' energies were fitted to oxides, and don't hold in an alloy."}, {"methods": ["SCAN in VASP"], "why": "It gave no result. The electrons settled in another state when the bands were calculated."}, {"methods": ["OFR2 in VASP"], "why": "Our set-up doesn't run it."}]}